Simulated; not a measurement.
{"formula": "CeO2", "space_group": "Fm-3m", "property": "formation and cohesive energy", "units": {"formation energy": "eV per atom", "cohesive energy": "eV per atom"}, "notes": ["A measured enthalpy of formation is usually for about 298 K, and from the elements in their standard states. It includes zero-point motion and the heat that the compound and its elements take up from 0 K, which a calculated formation energy leaves out.", "The measured volume is a single paper's, mostly at room temperature, and other papers' can differ from it by 1 or 2%.", "The starting structure is a measured one from the Crystallography Open Database, with 3 atoms in the primitive cell.", "A method without structure_from relaxed the crystal itself. Its time sums all of its runs on this crystal, with any search of magnetic orders. A method with structure_from starts from that ground state, whose runs its time leaves out, and so does one with relaxed_again_from, which then relaxes the crystal by its own method. Runs on elements and free atoms, which many crystals share, are mostly left out too. Machines differ, so like runs' times can differ severalfold. K-points are counted before symmetry."], "measured": [{"quantity": "enthalpy of formation", "value": -3.767, "conditions": "by calorimetry and electromotive force, taken here to be of the form with space group Fm-3m", "source": "quoted by Gompa et al., Dalton Transactions, 2020", "remark": "A value from equilibria is for the temperatures at which they were measured, unless it has been carried over to 298 K."}, {"quantity": "cohesive energy", "value": 6.95, "conditions": "as an enthalpy, which we made from the first enthalpy of formation above and the elements' measured enthalpies of atomisation at 298 K", "source": "for the elements, Li, A Compendium of Geochemistry, 2000, Table I-2, mostly from the NBS tables of 1982; Cox et al., CODATA Key Values for Thermodynamics, 1989", "remark": "Vibrations, and the free atoms' spin–orbit coupling, usually put such a value below the cohesive energy that is calculated without them, most of all with light or with heavy elements."}], "calculated": {"learned potentials": [{"method": "MACE-MPA-0 (a learned potential that was trained on PBE), at its own relaxed structure and not DFT's", "program": "UPET 0.3.1; MACE 0.3.16; ASE 3.30", "values": {"formation energy": -3.388}, "minus_measured": {"formation energy": 0.379}, "vCPU_hours": 0.18, "longest_run": "The learned potentials MACE-MPA-0, PET-MAD, PET-OMat and PET-OMATPES, relaxation in each (8 atoms): 48 s on 4 vCPUs (AMD EPYC)", "time_is_shared_with": ["PET-OMATPES", "PET-OMat"]}, {"method": "PET-OMat (a learned potential that was trained on PBE), at its own relaxed structure and not DFT's", "program": "UPET 0.3.1; MACE 0.3.16; ASE 3.30", "values": {"formation energy": -3.457}, "minus_measured": {"formation energy": 0.31}, "vCPU_hours": 0.18, "longest_run": "The learned potentials MACE-MPA-0, PET-MAD, PET-OMat and PET-OMATPES, relaxation in each (8 atoms): 48 s on 4 vCPUs (AMD EPYC)", "time_is_shared_with": ["PET-OMATPES", "MACE-MPA-0"]}, {"method": "PET-OMATPES (a learned potential that was trained on r²SCAN), at its own relaxed structure and not DFT's", "program": "UPET 0.3.1; MACE 0.3.16; ASE 3.30", "values": {"formation energy": -3.724}, "minus_measured": {"formation energy": 0.043}, "vCPU_hours": 0.18, "longest_run": "The learned potentials MACE-MPA-0, PET-MAD, PET-OMat and PET-OMATPES, relaxation in each (8 atoms): 48 s on 4 vCPUs (AMD EPYC)", "time_is_shared_with": ["PET-OMat", "MACE-MPA-0"]}], "the local density approximation": [{"method": "LDA", "program": "our DFT code", "notes": ["Its PAW files were made for PBE, and in tests two programs' LDA formation energies typically differed by 0.01 eV per atom, and by 0.02 in oxides."], "values": {"formation energy": -3.771}, "minus_measured": {"formation energy": -0.004}, "volume_above_measured_percent": -2.8, "vCPU_hours": 0.024, "longest_run": "Our DFT code, LDA single point (3 atoms, 6×6×6 k-mesh, spin-polarised): 6 s on 4 vCPUs (Intel Xeon)"}], "GGAs": [{"method": "BLYP", "program": "our DFT code", "values": {"formation energy": -3.569}, "minus_measured": {"formation energy": 0.198}, "volume_above_measured_percent": 7.1, "vCPU_hours": 0.019, "longest_run": "Our DFT code, BLYP single point (3 atoms, 6×6×6 k-mesh, spin-polarised): 6 s on 4 vCPUs (Intel Xeon)"}, {"method": "PBE", "program": "VASP 6.6.1", "values": {"formation energy": -3.427}, "minus_measured": {"formation energy": 0.34}, "volume_above_measured_percent": 3.1}, {"method": "PBE", "program": "our DFT code", "values": {"formation energy": -3.43}, "minus_measured": {"formation energy": 0.337}, "volume_above_measured_percent": 3.0, "vCPU_hours": 0.019, "longest_run": "Our DFT code, PBE relaxation (3 atoms, 6×6×6 k-mesh, 5 steps): 6 s on 4 vCPUs (Intel Xeon)"}, {"method": "PBEsol", "program": "our DFT code", "values": {"formation energy": -3.503}, "minus_measured": {"formation energy": 0.264}, "volume_above_measured_percent": -0.7, "vCPU_hours": 0.018, "longest_run": "Our DFT code, PBEsol relaxation (3 atoms, 6×6×6 k-mesh, 5 steps): 6 s on 4 vCPUs (Intel Xeon)"}, {"method": "PBEsol", "program": "VASP 6.6.1", "values": {"formation energy": -3.507}, "minus_measured": {"formation energy": 0.26}, "volume_above_measured_percent": -0.5}, {"method": "revPBE", "program": "our DFT code", "values": {"formation energy": -3.268}, "minus_measured": {"formation energy": 0.499}, "volume_above_measured_percent": 4.7, "vCPU_hours": 0.02, "longest_run": "Our DFT code, revPBE relaxation (3 atoms, 6×6×6 k-mesh, 5 steps): 6 s on 4 vCPUs (Intel Xeon)"}, {"method": "RPBE", "program": "our DFT code", "values": {"formation energy": -3.255}, "minus_measured": {"formation energy": 0.512}, "volume_above_measured_percent": 5.4, "vCPU_hours": 0.02, "longest_run": "Our DFT code, RPBE relaxation (3 atoms, 6×6×6 k-mesh, 5 steps): 6 s on 4 vCPUs (Intel Xeon)"}], "GGAs with dispersion forces": [{"method": "BEEF-vdW", "program": "VASP 6.6.1", "values": {"formation energy": -3.411}, "minus_measured": {"formation energy": 0.356}, "volume_above_measured_percent": 5.3}, {"method": "optB86b-vdW", "program": "VASP 6.6.1", "values": {"formation energy": -3.614}, "minus_measured": {"formation energy": 0.153}, "volume_above_measured_percent": 1.6}, {"method": "optB88-vdW", "program": "VASP 6.6.1", "values": {"formation energy": -3.704}, "minus_measured": {"formation energy": 0.063}, "volume_above_measured_percent": 3.0}, {"method": "PBE+D3", "program": "our DFT code", "values": {"formation energy": -3.482}, "minus_measured": {"formation energy": 0.285}, "volume_above_measured_percent": 1.3, "vCPU_hours": 0.017, "longest_run": "Our DFT code, PBE+D3 single point (3 atoms, 6×6×6 k-mesh, spin-polarised): 6 s on 4 vCPUs (Intel Xeon)"}, {"method": "rev-vdW-DF2", "program": "VASP 6.6.1", "values": {"formation energy": -3.603}, "minus_measured": {"formation energy": 0.164}, "volume_above_measured_percent": 1.8}, {"method": "revPBE+D3", "program": "our DFT code", "values": {"formation energy": -3.38}, "minus_measured": {"formation energy": 0.387}, "volume_above_measured_percent": 1.3, "vCPU_hours": 0.014, "longest_run": "Our DFT code, revPBE+D3 single point (3 atoms, 6×6×6 k-mesh, spin-polarised): 5 s on 4 vCPUs (Intel Xeon)"}, {"method": "rVV10", "program": "VASP 6.6.1", "values": {"formation energy": -3.674}, "minus_measured": {"formation energy": 0.093}, "volume_above_measured_percent": 5.3}, {"method": "vdW-DF-cx", "program": "VASP 6.6.1", "values": {"formation energy": -3.546}, "minus_measured": {"formation energy": 0.221}, "volume_above_measured_percent": 0.5}, {"method": "vdW-DF2", "program": "VASP 6.6.1", "values": {"formation energy": -3.785}, "minus_measured": {"formation energy": -0.018}, "volume_above_measured_percent": 10.2}, {"method": "vdW-DF3-opt2", "program": "VASP 6.6.1", "values": {"formation energy": -3.641}, "minus_measured": {"formation energy": 0.126}, "volume_above_measured_percent": 1.5}, {"method": "BEEF-vdW, with its ensemble's spread", "program": "VASP 6.6.1", "relaxed_again_from": "r²SCAN", "uncertainty_of_the_calculation": {"formation energy": 0.29}, "values": {"formation energy": -3.411}, "minus_measured": {"formation energy": 0.356}}], "meta-GGAs": [{"method": "LAK", "program": "VASP 6.6.1", "values": {"formation energy": -3.715}, "minus_measured": {"formation energy": 0.052}, "volume_above_measured_percent": 4.8}, {"method": "MS2", "program": "VASP 6.6.1", "values": {"formation energy": -3.52}, "minus_measured": {"formation energy": 0.247}, "volume_above_measured_percent": 0.2}, {"method": "revTPSS", "program": "VASP 6.6.1", "notes": ["In our tests this functional took one or more elements, which it isn't run on, to energies that seem too low by over 0.1 eV per atom. A compound could do the same."], "values": {"formation energy": -3.453}, "minus_measured": {"formation energy": 0.314}, "volume_above_measured_percent": 1.6}, {"method": "r²SCAN", "program": "our DFT code", "values": {"formation energy": -3.718, "cohesive energy": 6.94}, "minus_measured": {"formation energy": 0.049, "cohesive energy": -0.01}, "volume_above_measured_percent": 1.5, "vCPU_hours": 0.012, "longest_run": "Our DFT code, r²SCAN single point (3 atoms, 6×6×6 k-mesh, spin-polarised): 3 s on 4 vCPUs (Intel Xeon)"}, {"method": "r²SCAN", "program": "VASP 6.6.1", "values": {"formation energy": -3.721, "cohesive energy": 6.92}, "minus_measured": {"formation energy": 0.046, "cohesive energy": -0.03}, "volume_above_measured_percent": 1.7}, {"method": "r²SCAN+D3", "program": "our DFT code", "values": {"formation energy": -3.744}, "minus_measured": {"formation energy": 0.023}, "volume_above_measured_percent": 0.8, "vCPU_hours": 0.037, "longest_run": "Our DFT code, r²SCAN+D3 single point (3 atoms, 6×6×6 k-mesh, spin-polarised): 11 s on 4 vCPUs (Intel Xeon)"}, {"method": "r²SCAN+D4", "program": "our DFT code", "values": {"formation energy": -3.772}, "minus_measured": {"formation energy": -0.005}, "volume_above_measured_percent": 0.9, "vCPU_hours": 0.03, "longest_run": "Our DFT code, r²SCAN+D4 single point (3 atoms, 6×6×6 k-mesh, spin-polarised): 9 s on 4 vCPUs (Intel Xeon)"}, {"method": "r²SCAN+rVV10", "program": "our DFT code", "values": {"formation energy": -3.771, "cohesive energy": 7.12}, "minus_measured": {"formation energy": -0.004, "cohesive energy": 0.17}, "volume_above_measured_percent": 0.7, "vCPU_hours": 0.044, "longest_run": "Our DFT code, r²SCAN+rVV10 single point (3 atoms, 6×6×6 k-mesh, spin-polarised): 13 s on 4 vCPUs (Intel Xeon)"}, {"method": "SCAN", "program": "VASP 6.6.1", "values": {"formation energy": -3.767}, "minus_measured": {"formation energy": 0.0}, "volume_above_measured_percent": 0.8}], "hybrid functionals": [{"method": "B3LYP", "program": "our DFT code", "notes": ["Elemental Ce has several states of the f electrons in B3LYP, and we haven't checked that the lowest is found. So a formation energy is less sure than usual."], "values": {"formation energy": -3.617}, "minus_measured": {"formation energy": 0.15}, "volume_above_measured_percent": 2.9, "vCPU_hours": 0.68, "longest_run": "Our DFT code, B3LYP single point with band energies (3 atoms, 6×6×6 k-mesh, bands at 4 k-points): 90 s on 16 vCPUs (Intel Xeon)", "notes_on_the_results": {"notes": ["Its formation energy is from double hcp Ce (space group P6_3/mmc, ferromagnetic in the lowest state that our search found in B3LYP; B3LYP puts this form 18 meV per atom lower than fcc Ce) and O₂ molecules."]}}, {"method": "HSE06", "program": "our DFT code", "notes": ["Elemental Ce has several states of the f electrons in HSE06, and we haven't checked that the lowest is found. So a formation energy is less sure than usual."], "values": {"formation energy": -3.468}, "minus_measured": {"formation energy": 0.299}, "volume_above_measured_percent": -0.9, "vCPU_hours": 0.56, "longest_run": "Our DFT code, HSE06 single point with band energies (3 atoms, 6×6×6 k-mesh, bands at 4 k-points): 80 s on 16 vCPUs (Intel Xeon)", "notes_on_the_results": {"notes": ["Its formation energy is from distorted fcc Ce (space group I4/mmm, ferromagnetic in the lowest state that our search found in HSE06) and O₂ molecules."]}}, {"method": "HSE06+D3", "program": "our DFT code", "notes": ["Elemental Ce has several states of the f electrons in HSE06+D3, and we haven't checked that the lowest is found. So a formation energy is less sure than usual."], "values": {"formation energy": -3.587}, "minus_measured": {"formation energy": 0.18}, "volume_above_measured_percent": -3.0, "vCPU_hours": 0.48, "longest_run": "Our DFT code, HSE06+D3 relaxation (3 atoms, 5×5×5 k-mesh, 5 steps): 53 s on 16 vCPUs (Intel Xeon)", "notes_on_the_results": {"notes": ["Its formation energy is from distorted fcc Ce (space group I4/mmm, ferromagnetic in the lowest state that our search found in HSE06+D3) and O₂ molecules."]}}, {"method": "HSEsol", "program": "our DFT code", "notes": ["Elemental Ce has several states of the f electrons in HSEsol, and we haven't checked that the lowest is found. So a formation energy is less sure than usual."], "values": {"formation energy": -3.612}, "minus_measured": {"formation energy": 0.155}, "volume_above_measured_percent": -2.9, "vCPU_hours": 0.4, "longest_run": "Our DFT code, HSEsol single point with band energies (3 atoms, 6×6×6 k-mesh, bands at 4 k-points): 46 s on 16 vCPUs (Intel Xeon)", "notes_on_the_results": {"notes": ["Its formation energy is from fcc Ce (space group Fm-3m, ferromagnetic in the lowest state that our search found in HSEsol) and O₂ molecules."]}}, {"method": "PBE0", "program": "our DFT code", "notes": ["Elemental Ce has several states of the f electrons in PBE0, and we haven't checked that the lowest is found. So a formation energy is less sure than usual."], "values": {"formation energy": -3.496}, "minus_measured": {"formation energy": 0.271}, "volume_above_measured_percent": -0.8, "vCPU_hours": 0.44, "longest_run": "Our DFT code, PBE0 single point with band energies (3 atoms, 6×6×6 k-mesh, bands at 4 k-points): 53 s on 16 vCPUs (Intel Xeon)", "notes_on_the_results": {"notes": ["Its formation energy is from double hcp Ce (space group P6_3/mmc, ferromagnetic in the lowest state that our search found in PBE0; PBE0 puts this form 16 meV per atom lower than fcc Ce) and O₂ molecules."]}}, {"method": "r²SCAN0", "program": "our DFT code", "notes": ["Elemental Ce has several states of the f electrons in r²SCAN0, and we haven't checked that the lowest is found. So a formation energy is less sure than usual."], "values": {"formation energy": -3.646}, "minus_measured": {"formation energy": 0.121}, "volume_above_measured_percent": -1.2, "vCPU_hours": 0.39, "longest_run": "Our DFT code, r²SCAN0 relaxation (3 atoms, 5×5×5 k-mesh, 5 steps): 71 s on 16 vCPUs (Intel Xeon)", "notes_on_the_results": {"notes": ["Its formation energy is from distorted fcc Ce (space group I4/mmm, ferromagnetic in the lowest state that our search found in r²SCAN0) and O₂ molecules."]}}, {"method": "r²SCANh", "program": "our DFT code", "notes": ["Elemental Ce has several states of the f electrons in r²SCANh, and we haven't checked that the lowest is found. So a formation energy is less sure than usual."], "values": {"formation energy": -3.728}, "minus_measured": {"formation energy": 0.039}, "volume_above_measured_percent": 0.3, "vCPU_hours": 0.58, "longest_run": "Our DFT code, r²SCANh single point with band energies (3 atoms, 6×6×6 k-mesh, bands at 4 k-points): 87 s on 16 vCPUs (Intel Xeon)", "notes_on_the_results": {"notes": ["Its formation energy is from double hcp Ce (space group P6_3/mmc, ferrimagnetic in the lowest state that our search found in r²SCANh; r²SCANh puts this form 228 meV per atom lower than fcc Ce) and O₂ molecules."]}}], "the RPA": [{"method": "RPA", "program": "VASP 6.6.1", "structure_from": "r²SCAN", "uncertainty_of_the_calculation": {"formation energy": 0.03}, "notes": ["The RPA's orbitals, r²SCAN's and not PBEsol's, were chosen here partly because they matched measured energies and volumes slightly better, in tests that may have included this crystal."], "values": {"formation energy": -3.7}, "minus_measured": {"formation energy": 0.07}}]}, "without_a_value": [{"methods": ["AM05 in VASP"], "why": "It ran, and gave no value of this that we count. Its report says: Elemental O couldn't be calculated in AM05, so there is no formation energy."}, {"methods": ["r²SCAN in ABINIT"], "why": "Our set-up doesn't run it."}, {"methods": ["r²SCAN-L in VASP"], "why": "Our set-up doesn't run it."}, {"methods": ["OFR2 in VASP"], "why": "Our set-up doesn't run it."}, {"methods": ["AFQMC on cohesion, on r²SCAN in our DFT code"], "why": "Our set-up doesn't run it: This set-up of AFQMC has no energy for a free atom of Ce."}, {"methods": ["diffusion Monte Carlo on cohesion, on r²SCAN in our DFT code"], "why": "Our set-up doesn't run it: This tool has no energy for a free atom of Ce."}]}